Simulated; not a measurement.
{"formula": "Y2O3", "space_group": "Ia-3", "property": "thermal expansion", "units": {"mean linear thermal expansion": "10⁻⁶/K"}, "notes": ["The starting structure is a measured one from the Crystallography Open Database, with 40 atoms in the primitive cell.", "A method without structure_from relaxed the crystal itself. Its time sums all of its runs on this crystal, with any search of magnetic orders. A method with structure_from starts from that ground state, whose runs its time leaves out, and so does one with relaxed_again_from, which then relaxes the crystal by its own method. Runs on elements and free atoms, which many crystals share, are mostly left out too. Machines differ, so like runs' times can differ severalfold. K-points are counted before symmetry."], "notes_on_several_methods": [{"methods": "all", "note": "This first-order formula was chosen here over the full quasi-harmonic one because it matched measured expansions better, and this crystal may have been among those compared."}], "measured": [{"quantity": "mean linear thermal expansion", "value": 8.1, "conditions": "from 298 to 1,273 K, by interferometry, on a high-purity sample", "source": "Wilfong et al., Bureau of Mines Report of Investigations 6180, 1962"}], "calculated": {"learned potentials": [{"method": "PET-MAD, quasi-harmonic to first order, on a structure that the potential relaxed and DFT didn't", "program": "the learned potential PET-MAD", "relaxed_again_from": "r²SCAN", "calculation": "quasi-harmonic phonons in a learned potential", "values": {"mean linear thermal expansion": 7.73}, "minus_measured": {"mean linear thermal expansion": -0.37}, "vCPU_hours": 0.78, "longest_run": "The learned potential PET-MAD, relaxation, and quasi-harmonic phonons in supercells (40-atom unit cell): 2.8 min on 16 vCPUs (AMD EPYC)"}, {"method": "PET-OMAD, quasi-harmonic to first order, on a structure that the potential relaxed and DFT didn't", "program": "the learned potential PET-OMAD", "relaxed_again_from": "r²SCAN", "calculation": "quasi-harmonic phonons in a learned potential", "values": {"mean linear thermal expansion": 8.15}, "minus_measured": {"mean linear thermal expansion": 0.05}, "vCPU_hours": 0.54, "longest_run": "The learned potential PET-OMAD, relaxation, and quasi-harmonic phonons in supercells (40-atom unit cell): 2.0 min on 16 vCPUs (AMD EPYC)"}, {"method": "PET-OMat, quasi-harmonic to first order, on a structure that the potential relaxed and DFT didn't", "program": "the learned potential PET-OMat", "relaxed_again_from": "r²SCAN", "calculation": "quasi-harmonic phonons in a learned potential", "values": {"mean linear thermal expansion": 8.7}, "minus_measured": {"mean linear thermal expansion": 0.6}, "vCPU_hours": 0.62, "longest_run": "The learned potential PET-OMat, relaxation, and quasi-harmonic phonons in supercells (40-atom unit cell): 2.3 min on 16 vCPUs (AMD EPYC)"}], "GGAs": [{"method": "PBEsol, quasi-harmonic to first order, on the crystal relaxed again in that", "program": "The DFT code; the learned potential PET-OMAD; the learned potential PET-MAD; the learned potential PET-OMat", "relaxed_again_from": "r²SCAN", "calculation": "quasi-harmonic phonons", "notes": ["Learned potentials only chose its wavevectors and screened its stability."], "values": {"mean linear thermal expansion": 7.98}, "minus_measured": {"mean linear thermal expansion": -0.12}, "vCPU_hours": 4.6, "longest_run": "PBEsol single point (80 atoms, 12 k-points): 75 s on 16 vCPUs (Intel Xeon)"}], "meta-GGAs": [{"method": "r²SCAN, quasi-harmonic to first order", "program": "The DFT code; the learned potential PET-OMAD; the learned potential PET-MAD; the learned potential PET-OMat", "structure_from": "r²SCAN", "calculation": "quasi-harmonic phonons", "notes": ["Learned potentials only chose its wavevectors and screened its stability."], "values": {"mean linear thermal expansion": 7.67}, "minus_measured": {"mean linear thermal expansion": -0.43}, "vCPU_hours": 5.7, "longest_run": "r²SCAN single point (80 atoms, 12 k-points): 1.7 min on 16 vCPUs (Intel Xeon)"}]}}